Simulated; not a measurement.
{"formula": "HgSe", "space_group": "F-43m", "property": "heat capacity and entropy", "units": {"standard entropy": "J/(K·mol of atoms)"}, "notes": ["A measured entropy includes any share of the spins and of the conduction electrons, and what expansion adds, which a value at a fixed volume leaves out.", "The starting structure is a measured one from the Crystallography Open Database, with 2 atoms in the primitive cell.", "A method without structure_from relaxed the crystal itself. Its time sums all of its runs on this crystal, with any search of magnetic orders. A method with structure_from starts from that ground state, whose runs its time leaves out, and so does one with relaxed_again_from, which then relaxes the crystal by its own method. Runs on elements and free atoms, which many crystals share, are mostly left out too. Machines differ, so like runs' times can differ severalfold. K-points are counted before symmetry."], "measured": [{"quantity": "standard entropy", "value": 49.2, "conditions": "give or take 1.5, at 298.15 K", "source": "quoted by Berner, TM-44-14-07, 2014"}], "calculated": {"learned potentials": [{"method": "PET-MAD, harmonic, on a structure that the potential relaxed and DFT didn't, at 298 K", "program": "the learned potential PET-MAD", "relaxed_again_from": "r²SCAN+rVV10", "calculation": "harmonic phonons in a learned potential", "values": {"standard entropy": 51.8}, "minus_measured": {"standard entropy": 2.6}, "vCPU_hours": 0.03, "longest_run": "phonopy, phonon dispersion from given force constants (2 atoms): 2 s on 4 vCPUs (AMD EPYC)"}, {"method": "PET-OMAD, harmonic, on a structure that the potential relaxed and DFT didn't, at 298 K", "program": "the learned potential PET-OMAD", "relaxed_again_from": "r²SCAN+rVV10", "calculation": "harmonic phonons in a learned potential", "values": {"standard entropy": 51.3}, "minus_measured": {"standard entropy": 2.1}, "vCPU_hours": 0.021, "longest_run": "phonopy, phonon dispersion from given force constants (2 atoms): 2 s on 4 vCPUs (AMD EPYC)"}, {"method": "PET-OMat, harmonic, on a structure that the potential relaxed and DFT didn't, at 298 K", "program": "the learned potential PET-OMat", "relaxed_again_from": "r²SCAN+rVV10", "calculation": "harmonic phonons in a learned potential", "values": {"standard entropy": 51.4}, "minus_measured": {"standard entropy": 2.2}, "vCPU_hours": 0.019, "longest_run": "phonopy, phonon spectrum and thermal properties from given force constants (2 atoms): 2 s on 4 vCPUs (AMD EPYC)"}]}}